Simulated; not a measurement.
{"formula": "NaI", "space_group": "Fm-3m", "property": "thermal expansion", "units": {"linear thermal expansion": "10⁻⁶/K"}, "notes": ["The starting structure is a measured one from the Crystallography Open Database, with 2 atoms in the primitive cell.", "A method without structure_from relaxed the crystal itself. Its time sums all of its runs on this crystal, with any search of magnetic orders. A method with structure_from starts from that ground state, whose runs its time leaves out, and so does one with relaxed_again_from, which then relaxes the crystal by its own method. Runs on elements and free atoms, which many crystals share, are mostly left out too. Machines differ, so like runs' times can differ severalfold. K-points are counted before symmetry."], "notes_on_several_methods": [{"methods": "all", "note": "This first-order formula was chosen here over the full quasi-harmonic one because it matched measured expansions better, and this crystal may have been among those compared."}], "measured": [{"quantity": "linear thermal expansion", "value": 45.5, "conditions": "at room temperature", "source": "quoted by Li, Journal of Physical and Chemical Reference Data, 1976"}], "calculated": {"learned potentials": [{"method": "PET-MAD, quasi-harmonic to first order, on a structure that the potential relaxed and DFT didn't, at 300 K", "program": "the learned potential PET-MAD", "relaxed_again_from": "r²SCAN+rVV10", "calculation": "quasi-harmonic phonons in a learned potential", "values": {"linear thermal expansion": 39.1}, "minus_measured": {"linear thermal expansion": -6.4}, "vCPU_hours": 0.046, "longest_run": "The learned potential PET-MAD, relaxation, and quasi-harmonic phonons in supercells (2-atom unit cell): 28 s on 4 vCPUs (AMD EPYC)"}, {"method": "PET-OMAD, quasi-harmonic to first order, on a structure that the potential relaxed and DFT didn't, at 300 K", "program": "the learned potential PET-OMAD", "relaxed_again_from": "r²SCAN+rVV10", "calculation": "quasi-harmonic phonons in a learned potential", "values": {"linear thermal expansion": 46.5}, "minus_measured": {"linear thermal expansion": 1.0}, "vCPU_hours": 0.051, "longest_run": "The learned potential PET-OMAD, relaxation, and quasi-harmonic phonons in supercells (2-atom unit cell): 36 s on 4 vCPUs (AMD EPYC)"}, {"method": "PET-OMat, quasi-harmonic to first order, on a structure that the potential relaxed and DFT didn't, at 300 K", "program": "the learned potential PET-OMat", "relaxed_again_from": "r²SCAN+rVV10", "calculation": "quasi-harmonic phonons in a learned potential", "values": {"linear thermal expansion": 53.6}, "minus_measured": {"linear thermal expansion": 8.1}, "vCPU_hours": 0.038, "longest_run": "The learned potential PET-OMat, relaxation, and quasi-harmonic phonons in supercells (2-atom unit cell): 24 s on 4 vCPUs (AMD EPYC)"}], "GGAs": [{"method": "PBEsol, quasi-harmonic to first order, at 300 K, on the crystal relaxed again in that", "program": "The DFT code; the learned potential PET-OMAD; the learned potential PET-MAD; the learned potential PET-OMat", "relaxed_again_from": "r²SCAN+rVV10", "calculation": "quasi-harmonic phonons", "notes": ["Learned potentials only chose its wavevectors and screened its stability."], "values": {"linear thermal expansion": 43.3}, "minus_measured": {"linear thermal expansion": -2.2}, "vCPU_hours": 0.25, "longest_run": "PBEsol single point (8 atoms, 45 k-points): 17 s on 4 vCPUs (Intel Xeon)"}], "meta-GGAs": [{"method": "r²SCAN+rVV10, quasi-harmonic to first order, at 300 K", "program": "The DFT code; the learned potential PET-OMAD; the learned potential PET-MAD; the learned potential PET-OMat", "structure_from": "r²SCAN+rVV10", "calculation": "quasi-harmonic phonons", "notes": ["Learned potentials only chose its wavevectors and screened its stability."], "values": {"linear thermal expansion": 37.5}, "minus_measured": {"linear thermal expansion": -8.0}, "vCPU_hours": 2.8, "longest_run": "r²SCAN+rVV10 single point (8 atoms, 45 k-points): 4.5 min on 4 vCPUs (Intel Xeon)"}]}}